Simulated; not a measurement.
{"formula": "GaAs", "space_group": "F-43m", "property": "stiffness", "units": {"bulk modulus": "GPa", "isotropic shear modulus": "GPa", "elastic constant C₁₁": "GPa", "elastic constant C₁₂": "GPa", "elastic constant C₄₄": "GPa", "hardness": "GPa"}, "notes": ["Crystals usually soften as they warm, so a modulus that is measured at room temperature tends to lie below the true one at 0 K.", "A hardness depends on the load, and on the sample's defects and grain size.", "The starting structure is a measured one from the Crystallography Open Database, with 2 atoms in the primitive cell.", "A method without structure_from relaxed the crystal itself. Its time sums all of its runs on this crystal, with any search of magnetic orders. A method with structure_from starts from that ground state, whose runs its time leaves out, and so does one with relaxed_again_from, which then relaxes the crystal by its own method. Runs on elements and free atoms, which many crystals share, are mostly left out too. Machines differ, so like runs' times can differ severalfold. K-points are counted before symmetry."], "measured": [{"quantity": "bulk modulus", "value": 74.8, "source": "quoted by Toher et al., arXiv:1611.05714, 2016"}, {"quantity": "isotropic shear modulus", "value": 46.6, "conditions": "from the elastic constants, on a single crystal", "source": "quoted by Toher et al., arXiv:1611.05714, 2016"}, {"quantity": "isotropic Poisson's ratio", "value": 0.244, "conditions": "from the elastic constants, on a single crystal", "source": "quoted by Toher et al., arXiv:1611.05714, 2016"}, {"quantity": "elastic constant C₁₁", "value": 118.8, "conditions": "at room temperature, on a single crystal", "source": "quoted by Yousefpour and Bhattacharya, arXiv:2612.09144, 2026"}, {"quantity": "elastic constant C₁₂", "value": 53.7, "conditions": "at room temperature, on a single crystal", "source": "quoted by Yousefpour and Bhattacharya, arXiv:2612.09144, 2026"}, {"quantity": "elastic constant C₄₄", "value": 59.4, "conditions": "at room temperature, on a single crystal", "source": "quoted by Yousefpour and Bhattacharya, arXiv:2612.09144, 2026"}, {"quantity": "hardness", "value": 6.8, "conditions": "a Vickers hardness, under 0.5 N, at room temperature, by indentation, on a single crystal", "source": "Yonenaga, Chemistry for Sustainable Development, 2001"}], "calculated": {"learned potentials": [{"method": "PET-MAD, Reuss's bound at 300 K, on a structure that the potential relaxed and DFT didn't", "program": "the learned potential PET-MAD", "relaxed_again_from": "r²SCAN", "calculation": "quasi-harmonic phonons in a learned potential", "values": {"bulk modulus": 61.1}, "details": {"bulk modulus": "and 62.9 at 0 K without vibrations"}, "minus_measured": {"bulk modulus": -13.7}, "vCPU_hours": 0.042, "longest_run": "The learned potential PET-MAD, relaxation, and quasi-harmonic phonons in supercells (2-atom unit cell): 25 s on 4 vCPUs (AMD EPYC)"}, {"method": "PET-OMAD, Reuss's bound at 300 K, on a structure that the potential relaxed and DFT didn't", "program": "the learned potential PET-OMAD", "relaxed_again_from": "r²SCAN", "calculation": "quasi-harmonic phonons in a learned potential", "values": {"bulk modulus": 61.7}, "details": {"bulk modulus": "and 63.6 at 0 K without vibrations"}, "minus_measured": {"bulk modulus": -13.1}, "vCPU_hours": 0.029, "longest_run": "The learned potential PET-OMAD, relaxation, and quasi-harmonic phonons in supercells (2-atom unit cell): 17 s on 4 vCPUs (AMD EPYC)"}, {"method": "PET-OMat, Reuss's bound at 300 K, on a structure that the potential relaxed and DFT didn't", "program": "the learned potential PET-OMat", "relaxed_again_from": "r²SCAN", "calculation": "quasi-harmonic phonons in a learned potential", "values": {"bulk modulus": 57.9}, "details": {"bulk modulus": "and 59.7 at 0 K without vibrations"}, "minus_measured": {"bulk modulus": -16.9}, "vCPU_hours": 0.036, "longest_run": "The learned potential PET-OMat, relaxation, and quasi-harmonic phonons in supercells (2-atom unit cell): 23 s on 4 vCPUs (AMD EPYC)"}], "the local density approximation": [{"method": "LDA", "program": "our DFT code", "structure_from": "LDA", "calculation": "small strains", "values": {"bulk modulus": 74.3, "isotropic shear modulus": 45.8, "isotropic Poisson's ratio": 0.244, "elastic constant C₁₁": 117, "elastic constant C₁₂": 53.1, "elastic constant C₄₄": 58.6}, "minus_measured": {"bulk modulus": -0.5, "isotropic shear modulus": -0.8, "isotropic Poisson's ratio": 0.0, "elastic constant C₁₁": -2, "elastic constant C₁₂": -0.6, "elastic constant C₄₄": -0.8}, "vCPU_hours": 0.12, "longest_run": "Our DFT code, LDA relaxation in a fixed cell for the elastic constants (2 atoms, 21×21×21 k-mesh, 3 steps): 16 s on 16 vCPUs (Intel Xeon)"}], "GGAs": [{"method": "AM05", "program": "VASP 6.6.1", "structure_from": "AM05", "calculation": "small strains", "values": {"bulk modulus": 67.3, "isotropic shear modulus": 43.9, "isotropic Poisson's ratio": 0.232, "elastic constant C₁₁": 108, "elastic constant C₁₂": 46.9, "elastic constant C₄₄": 55.8}, "minus_measured": {"bulk modulus": -7.5, "isotropic shear modulus": -2.7, "isotropic Poisson's ratio": -0.012, "elastic constant C₁₁": -11, "elastic constant C₁₂": -6.8, "elastic constant C₄₄": -3.6}}, {"method": "BLYP", "program": "our DFT code", "structure_from": "BLYP", "calculation": "small strains", "values": {"bulk modulus": 49.5, "isotropic shear modulus": 37.6, "isotropic Poisson's ratio": 0.197, "elastic constant C₁₁": 86.0, "elastic constant C₁₂": 31.3, "elastic constant C₄₄": 46.4}, "minus_measured": {"bulk modulus": -25.3, "isotropic shear modulus": -9.0, "isotropic Poisson's ratio": -0.047, "elastic constant C₁₁": -32.8, "elastic constant C₁₂": -22.4, "elastic constant C₄₄": -13.0}, "vCPU_hours": 0.26, "longest_run": "Our DFT code, BLYP relaxation in a fixed cell for the elastic constants (2 atoms, 20×20×20 k-mesh, 3 steps): 42 s on 16 vCPUs (Intel Xeon)"}, {"method": "PBE", "program": "our DFT code", "structure_from": "PBE", "calculation": "small strains", "values": {"bulk modulus": 61.0, "isotropic shear modulus": 40.7, "isotropic Poisson's ratio": 0.227, "elastic constant C₁₁": 99.5, "elastic constant C₁₂": 41.8, "elastic constant C₄₄": 51.3}, "minus_measured": {"bulk modulus": -13.8, "isotropic shear modulus": -5.9, "isotropic Poisson's ratio": -0.017, "elastic constant C₁₁": -19.3, "elastic constant C₁₂": -11.9, "elastic constant C₄₄": -8.1}, "vCPU_hours": 0.13, "longest_run": "Our DFT code, PBE relaxation in a fixed cell for the elastic constants (2 atoms, 20×20×20 k-mesh, 3 steps): 16 s on 16 vCPUs (Intel Xeon)"}, {"method": "PBEsol", "program": "our DFT code", "structure_from": "PBEsol", "calculation": "small strains", "values": {"bulk modulus": 69.3, "isotropic shear modulus": 43.2, "isotropic Poisson's ratio": 0.242, "elastic constant C₁₁": 109, "elastic constant C₁₂": 49.3, "elastic constant C₄₄": 55.0}, "minus_measured": {"bulk modulus": -5.5, "isotropic shear modulus": -3.4, "isotropic Poisson's ratio": -0.002, "elastic constant C₁₁": -10, "elastic constant C₁₂": -4.4, "elastic constant C₄₄": -4.4}, "vCPU_hours": 0.21, "longest_run": "Our DFT code, PBEsol relaxation in a fixed cell for the elastic constants (2 atoms, 20×20×20 k-mesh, 3 steps): 34 s on 16 vCPUs (Intel Xeon)"}, {"method": "PBEsol, Reuss's bound at 300 K, on the crystal relaxed again in that", "program": "Our DFT code; the learned potential PET-OMAD; the learned potential PET-MAD; the learned potential PET-OMat", "relaxed_again_from": "r²SCAN", "calculation": "quasi-harmonic phonons", "notes": ["Learned potentials only chose its wavevectors and screened its stability."], "values": {"bulk modulus": 67.5}, "details": {"bulk modulus": "and 69.4 at 0 K without vibrations"}, "minus_measured": {"bulk modulus": -7.3}, "vCPU_hours": 3.4, "longest_run": "Our DFT code, PBEsol single point (12 atoms, 200 k-points): 67 s on 16 vCPUs (Intel Xeon)"}, {"method": "revPBE", "program": "our DFT code", "structure_from": "revPBE", "calculation": "small strains", "values": {"bulk modulus": 56.6, "isotropic shear modulus": 39.4, "isotropic Poisson's ratio": 0.217, "elastic constant C₁₁": 94.2, "elastic constant C₁₂": 37.8, "elastic constant C₄₄": 49.4}, "minus_measured": {"bulk modulus": -18.2, "isotropic shear modulus": -7.2, "isotropic Poisson's ratio": -0.027, "elastic constant C₁₁": -24.6, "elastic constant C₁₂": -15.9, "elastic constant C₄₄": -10.0}, "vCPU_hours": 0.15, "longest_run": "Our DFT code, revPBE relaxation in a fixed cell for the elastic constants (2 atoms, 20×20×20 k-mesh, 3 steps): 19 s on 16 vCPUs (Intel Xeon)"}, {"method": "RPBE", "program": "our DFT code", "structure_from": "RPBE", "calculation": "small strains", "values": {"bulk modulus": 55.2, "isotropic shear modulus": 39.0, "isotropic Poisson's ratio": 0.214, "elastic constant C₁₁": 92.5, "elastic constant C₁₂": 36.5, "elastic constant C₄₄": 48.8}, "minus_measured": {"bulk modulus": -19.6, "isotropic shear modulus": -7.6, "isotropic Poisson's ratio": -0.03, "elastic constant C₁₁": -26.3, "elastic constant C₁₂": -17.2, "elastic constant C₄₄": -10.6}, "vCPU_hours": 0.26, "longest_run": "Our DFT code, RPBE relaxation in a fixed cell for the elastic constants (2 atoms, 20×20×20 k-mesh, 3 steps): 42 s on 16 vCPUs (Intel Xeon)"}], "GGAs with dispersion forces": [{"method": "BEEF-vdW", "program": "VASP 6.6.1", "structure_from": "BEEF-vdW", "calculation": "small strains", "values": {"bulk modulus": 56.0, "isotropic shear modulus": 39.2, "isotropic Poisson's ratio": 0.216, "elastic constant C₁₁": 93.1, "elastic constant C₁₂": 37.5, "elastic constant C₄₄": 49.3}, "minus_measured": {"bulk modulus": -18.8, "isotropic shear modulus": -7.4, "isotropic Poisson's ratio": -0.028, "elastic constant C₁₁": -25.7, "elastic constant C₁₂": -16.2, "elastic constant C₄₄": -10.1}}, {"method": "optB86b-vdW", "program": "VASP 6.6.1", "structure_from": "optB86b-vdW", "calculation": "small strains", "values": {"bulk modulus": 64.4, "isotropic shear modulus": 41.6, "isotropic Poisson's ratio": 0.235, "elastic constant C₁₁": 103, "elastic constant C₁₂": 45.3, "elastic constant C₄₄": 53.3}, "minus_measured": {"bulk modulus": -10.4, "isotropic shear modulus": -5.0, "isotropic Poisson's ratio": -0.009, "elastic constant C₁₁": -16, "elastic constant C₁₂": -8.4, "elastic constant C₄₄": -6.1}}, {"method": "optB88-vdW", "program": "VASP 6.6.1", "structure_from": "optB88-vdW", "calculation": "small strains", "values": {"bulk modulus": 61.2, "isotropic shear modulus": 40.2, "isotropic Poisson's ratio": 0.231, "elastic constant C₁₁": 98.6, "elastic constant C₁₂": 42.6, "elastic constant C₄₄": 51.2}, "minus_measured": {"bulk modulus": -13.6, "isotropic shear modulus": -6.4, "isotropic Poisson's ratio": -0.013, "elastic constant C₁₁": -20.2, "elastic constant C₁₂": -11.1, "elastic constant C₄₄": -8.2}}, {"method": "PBE+D3", "program": "our DFT code", "structure_from": "PBE+D3", "calculation": "small strains", "values": {"bulk modulus": 67.8, "isotropic shear modulus": 42.5, "isotropic Poisson's ratio": 0.241, "elastic constant C₁₁": 107, "elastic constant C₁₂": 48.3, "elastic constant C₄₄": 54.7}, "minus_measured": {"bulk modulus": -7.0, "isotropic shear modulus": -4.1, "isotropic Poisson's ratio": -0.003, "elastic constant C₁₁": -12, "elastic constant C₁₂": -5.4, "elastic constant C₄₄": -4.7}, "vCPU_hours": 0.17, "longest_run": "Our DFT code, PBE+D3 relaxation in a fixed cell for the elastic constants (2 atoms, 20×20×20 k-mesh, 3 steps): 24 s on 16 vCPUs (Intel Xeon)"}, {"method": "rev-vdW-DF2", "program": "VASP 6.6.1", "structure_from": "rev-vdW-DF2", "calculation": "small strains", "values": {"bulk modulus": 63.3, "isotropic shear modulus": 41.1, "isotropic Poisson's ratio": 0.233, "elastic constant C₁₁": 101, "elastic constant C₁₂": 44.3, "elastic constant C₄₄": 52.5}, "minus_measured": {"bulk modulus": -11.5, "isotropic shear modulus": -5.5, "isotropic Poisson's ratio": -0.011, "elastic constant C₁₁": -18, "elastic constant C₁₂": -9.4, "elastic constant C₄₄": -6.9}}, {"method": "revPBE+D3", "program": "our DFT code", "structure_from": "revPBE+D3", "calculation": "small strains", "values": {"bulk modulus": 70.4, "isotropic shear modulus": 43.2, "isotropic Poisson's ratio": 0.245, "elastic constant C₁₁": 109, "elastic constant C₁₂": 51.0, "elastic constant C₄₄": 56.2}, "minus_measured": {"bulk modulus": -4.4, "isotropic shear modulus": -3.4, "isotropic Poisson's ratio": 0.001, "elastic constant C₁₁": -10, "elastic constant C₁₂": -2.7, "elastic constant C₄₄": -3.2}, "vCPU_hours": 0.046, "longest_run": "Our DFT code, revPBE+D3 relaxation in a fixed cell for the elastic constants (2 atoms, 11×11×11 k-mesh, 3 steps): 29 s on 4 vCPUs (Intel Xeon)"}, {"method": "rVV10", "program": "VASP 6.6.1", "structure_from": "rVV10", "calculation": "small strains", "values": {"bulk modulus": 58.1, "isotropic shear modulus": 37.9, "isotropic Poisson's ratio": 0.232, "elastic constant C₁₁": 93.3, "elastic constant C₁₂": 40.5, "elastic constant C₄₄": 48.3}, "minus_measured": {"bulk modulus": -16.7, "isotropic shear modulus": -8.7, "isotropic Poisson's ratio": -0.012, "elastic constant C₁₁": -25.5, "elastic constant C₁₂": -13.2, "elastic constant C₄₄": -11.1}}, {"method": "vdW-DF-cx", "program": "VASP 6.6.1", "structure_from": "vdW-DF-cx", "calculation": "small strains", "values": {"bulk modulus": 67.1, "isotropic shear modulus": 42.4, "isotropic Poisson's ratio": 0.239, "elastic constant C₁₁": 106, "elastic constant C₁₂": 47.8, "elastic constant C₄₄": 54.6}, "minus_measured": {"bulk modulus": -7.7, "isotropic shear modulus": -4.2, "isotropic Poisson's ratio": -0.005, "elastic constant C₁₁": -13, "elastic constant C₁₂": -5.9, "elastic constant C₄₄": -4.8}}, {"method": "vdW-DF2", "program": "VASP 6.6.1", "structure_from": "vdW-DF2", "calculation": "small strains", "values": {"bulk modulus": 45.0, "isotropic shear modulus": 32.9, "isotropic Poisson's ratio": 0.206, "elastic constant C₁₁": 76.8, "elastic constant C₁₂": 29.1, "elastic constant C₄₄": 40.9}, "minus_measured": {"bulk modulus": -29.8, "isotropic shear modulus": -13.7, "isotropic Poisson's ratio": -0.038, "elastic constant C₁₁": -42.0, "elastic constant C₁₂": -24.6, "elastic constant C₄₄": -18.5}}, {"method": "vdW-DF3-opt2", "program": "VASP 6.6.1", "structure_from": "vdW-DF3-opt2", "calculation": "small strains", "values": {"bulk modulus": 64.3, "isotropic shear modulus": 41.3, "isotropic Poisson's ratio": 0.235, "elastic constant C₁₁": 102, "elastic constant C₁₂": 45.2, "elastic constant C₄₄": 52.9}, "minus_measured": {"bulk modulus": -10.5, "isotropic shear modulus": -5.3, "isotropic Poisson's ratio": -0.009, "elastic constant C₁₁": -17, "elastic constant C₁₂": -8.5, "elastic constant C₄₄": -6.5}}], "meta-GGAs": [{"method": "LAK", "program": "VASP 6.6.1", "structure_from": "LAK", "calculation": "small strains", "values": {"bulk modulus": 65.4, "isotropic shear modulus": 50.5, "isotropic Poisson's ratio": 0.193, "elastic constant C₁₁": 114, "elastic constant C₁₂": 41.0, "elastic constant C₄₄": 62.7}, "minus_measured": {"bulk modulus": -9.4, "isotropic shear modulus": 3.9, "isotropic Poisson's ratio": -0.051, "elastic constant C₁₁": -5, "elastic constant C₁₂": -12.7, "elastic constant C₄₄": 3.3}}, {"method": "MS2", "program": "VASP 6.6.1", "structure_from": "MS2", "calculation": "small strains", "values": {"bulk modulus": 70.5, "isotropic shear modulus": 47.2, "isotropic Poisson's ratio": 0.226, "elastic constant C₁₁": 114, "elastic constant C₁₂": 48.8, "elastic constant C₄₄": 60.6}, "minus_measured": {"bulk modulus": -4.3, "isotropic shear modulus": 0.6, "isotropic Poisson's ratio": -0.018, "elastic constant C₁₁": -5, "elastic constant C₁₂": -4.9, "elastic constant C₄₄": 1.2}}, {"method": "OFR2", "program": "VASP 6.6.1", "structure_from": "OFR2", "calculation": "small strains", "values": {"bulk modulus": 73.7, "isotropic shear modulus": 45.1, "isotropic Poisson's ratio": 0.246, "elastic constant C₁₁": 116, "elastic constant C₁₂": 52.7, "elastic constant C₄₄": 57.5}, "minus_measured": {"bulk modulus": -1.1, "isotropic shear modulus": -1.5, "isotropic Poisson's ratio": 0.002, "elastic constant C₁₁": -3, "elastic constant C₁₂": -1.0, "elastic constant C₄₄": -1.9}}, {"method": "revTPSS", "program": "VASP 6.6.1", "structure_from": "revTPSS", "calculation": "small strains", "values": {"bulk modulus": 66.9, "isotropic shear modulus": 42.3, "isotropic Poisson's ratio": 0.239, "elastic constant C₁₁": 106, "elastic constant C₁₂": 47.2, "elastic constant C₄₄": 54.0}, "minus_measured": {"bulk modulus": -7.9, "isotropic shear modulus": -4.3, "isotropic Poisson's ratio": -0.005, "elastic constant C₁₁": -13, "elastic constant C₁₂": -6.5, "elastic constant C₄₄": -5.4}}, {"method": "r²SCAN", "program": "our DFT code", "structure_from": "r²SCAN", "calculation": "small strains", "values": {"bulk modulus": 72.4, "isotropic shear modulus": 47.7, "isotropic Poisson's ratio": 0.23, "elastic constant C₁₁": 117, "elastic constant C₁₂": 50.0, "elastic constant C₄₄": 60.4}, "minus_measured": {"bulk modulus": -2.4, "isotropic shear modulus": 1.1, "isotropic Poisson's ratio": -0.014, "elastic constant C₁₁": -2, "elastic constant C₁₂": -3.7, "elastic constant C₄₄": 1.0}, "vCPU_hours": 0.071, "longest_run": "Our DFT code, r²SCAN relaxation in a fixed cell for the elastic constants (2 atoms, 10×10×10 k-mesh, 3 steps): 48 s on 4 vCPUs (Intel Xeon)"}, {"method": "r²SCAN", "program": "VASP 6.6.1", "structure_from": "r²SCAN", "calculation": "small strains", "values": {"bulk modulus": 71.8, "isotropic shear modulus": 47.8, "isotropic Poisson's ratio": 0.228, "elastic constant C₁₁": 117, "elastic constant C₁₂": 49.4, "elastic constant C₄₄": 60.5}, "minus_measured": {"bulk modulus": -3.0, "isotropic shear modulus": 1.2, "isotropic Poisson's ratio": -0.016, "elastic constant C₁₁": -2, "elastic constant C₁₂": -4.3, "elastic constant C₄₄": 1.1}}, {"method": "r²SCAN+D3", "program": "our DFT code", "structure_from": "r²SCAN+D3", "calculation": "small strains", "values": {"bulk modulus": 75.2, "isotropic shear modulus": 48.5, "isotropic Poisson's ratio": 0.235, "elastic constant C₁₁": 120, "elastic constant C₁₂": 52.7, "elastic constant C₄₄": 61.9}, "minus_measured": {"bulk modulus": 0.4, "isotropic shear modulus": 1.9, "isotropic Poisson's ratio": -0.009, "elastic constant C₁₁": 1, "elastic constant C₁₂": -1.0, "elastic constant C₄₄": 2.5}, "vCPU_hours": 0.038, "longest_run": "Our DFT code, r²SCAN+D3 relaxation in a fixed cell for the elastic constants (2 atoms, 432 k-points, 3 steps): 24 s on 4 vCPUs (Intel Xeon)"}, {"method": "r²SCAN+D4", "program": "our DFT code", "structure_from": "r²SCAN+D4", "calculation": "small strains", "values": {"bulk modulus": 75.0, "isotropic shear modulus": 48.4, "isotropic Poisson's ratio": 0.234, "elastic constant C₁₁": 120, "elastic constant C₁₂": 52.5, "elastic constant C₄₄": 61.7}, "minus_measured": {"bulk modulus": 0.2, "isotropic shear modulus": 1.8, "isotropic Poisson's ratio": -0.01, "elastic constant C₁₁": 1, "elastic constant C₁₂": -1.2, "elastic constant C₄₄": 2.3}, "vCPU_hours": 0.042, "longest_run": "Our DFT code, r²SCAN+D4 relaxation in a fixed cell for the elastic constants (2 atoms, 432 k-points, 3 steps): 26 s on 4 vCPUs (Intel Xeon)"}, {"method": "r²SCAN+rVV10", "program": "our DFT code", "structure_from": "r²SCAN+rVV10", "calculation": "small strains", "values": {"bulk modulus": 75.1, "isotropic shear modulus": 47.9, "isotropic Poisson's ratio": 0.237, "elastic constant C₁₁": 119, "elastic constant C₁₂": 52.9, "elastic constant C₄₄": 61.1}, "minus_measured": {"bulk modulus": 0.3, "isotropic shear modulus": 1.3, "isotropic Poisson's ratio": -0.007, "elastic constant C₁₁": 0, "elastic constant C₁₂": -0.8, "elastic constant C₄₄": 1.7}, "vCPU_hours": 0.11, "longest_run": "Our DFT code, r²SCAN+rVV10 relaxation in a fixed cell for the elastic constants (2 atoms, 432 k-points, 3 steps): 58 s on 4 vCPUs (Intel Xeon)"}, {"method": "r²SCAN, Reuss's bound at 300 K", "program": "Our DFT code; the learned potential PET-OMAD; the learned potential PET-MAD; the learned potential PET-OMat", "structure_from": "r²SCAN", "calculation": "quasi-harmonic phonons", "notes": ["Learned potentials only chose its wavevectors and screened its stability."], "values": {"bulk modulus": 70.4}, "details": {"bulk modulus": "and 72.4 at 0 K without vibrations"}, "minus_measured": {"bulk modulus": -4.4}, "vCPU_hours": 5.3, "longest_run": "Our DFT code, r²SCAN single point (12 atoms, 200 k-points): 81 s on 16 vCPUs (Intel Xeon)"}, {"method": "SCAN", "program": "VASP 6.6.1", "structure_from": "SCAN", "calculation": "small strains", "values": {"bulk modulus": 72.4, "isotropic shear modulus": 47.1, "isotropic Poisson's ratio": 0.233, "elastic constant C₁₁": 117, "elastic constant C₁₂": 50.3, "elastic constant C₄₄": 59.4}, "minus_measured": {"bulk modulus": -2.4, "isotropic shear modulus": 0.5, "isotropic Poisson's ratio": -0.011, "elastic constant C₁₁": -2, "elastic constant C₁₂": -3.4, "elastic constant C₄₄": 0.0}}], "hybrid functionals": [{"method": "B3LYP", "program": "our DFT code", "structure_from": "B3LYP", "calculation": "small strains in a hybrid", "notes": ["Our DFT code strained the relaxed crystal in B3LYP. Its stresses are corrected for a coarse k-mesh by runs of r²SCAN."], "values": {"bulk modulus": 62.2, "isotropic shear modulus": 45.7, "isotropic Poisson's ratio": 0.205, "elastic constant C₁₁": 106, "elastic constant C₁₂": 40.2, "elastic constant C₄₄": 56.8}, "minus_measured": {"bulk modulus": -12.6, "isotropic shear modulus": -0.9, "isotropic Poisson's ratio": -0.039, "elastic constant C₁₁": -13, "elastic constant C₁₂": -13.5, "elastic constant C₄₄": -2.6}, "vCPU_hours": 0.21, "longest_run": "Our DFT code, r²SCAN relaxation in a fixed cell for the elastic constants (2 atoms, 10×10×10 k-mesh, 3 steps): 28 s on 4 vCPUs (AMD EPYC)"}, {"method": "HSE06", "program": "our DFT code", "structure_from": "HSE06", "calculation": "small strains in HSE06", "notes": ["Our DFT code strained the relaxed crystal in HSE06. Its stresses are corrected for a coarse k-mesh by runs of r²SCAN."], "values": {"bulk modulus": 72.4, "isotropic shear modulus": 47.6, "isotropic Poisson's ratio": 0.23, "elastic constant C₁₁": 117, "elastic constant C₁₂": 50.0, "elastic constant C₄₄": 60.2}, "minus_measured": {"bulk modulus": -2.4, "isotropic shear modulus": 1.0, "isotropic Poisson's ratio": -0.014, "elastic constant C₁₁": -2, "elastic constant C₁₂": -3.7, "elastic constant C₄₄": 0.8}, "vCPU_hours": 0.43, "longest_run": "Our DFT code, HSE06 relaxation in a fixed cell for the elastic constants (2 atoms, 6×6×6 k-mesh, 2 steps): 59 s on 16 vCPUs (Intel Xeon)"}, {"method": "HSE06+D3", "program": "our DFT code", "structure_from": "HSE06+D3", "calculation": "small strains in HSE06", "notes": ["Our DFT code strained the relaxed crystal in HSE06+D3. Its stresses are corrected for a coarse k-mesh by runs of r²SCAN+rVV10."], "values": {"bulk modulus": 79.7, "isotropic shear modulus": 49.8, "isotropic Poisson's ratio": 0.241, "elastic constant C₁₁": 125, "elastic constant C₁₂": 57.0, "elastic constant C₄₄": 64.2}, "minus_measured": {"bulk modulus": 4.9, "isotropic shear modulus": 3.2, "isotropic Poisson's ratio": -0.003, "elastic constant C₁₁": 6, "elastic constant C₁₂": 3.3, "elastic constant C₄₄": 4.8}, "vCPU_hours": 0.29, "longest_run": "Our DFT code, HSE06+D3 relaxation in a fixed cell for the elastic constants (2 atoms, 5×5×5 k-mesh, 1 step): 25 s on 16 vCPUs (Intel Xeon)"}, {"method": "HSEsol", "program": "our DFT code", "structure_from": "HSEsol", "calculation": "small strains in a hybrid", "notes": ["Our DFT code strained the relaxed crystal in HSEsol. Its stresses are corrected for a coarse k-mesh by runs of r²SCAN."], "values": {"bulk modulus": 77.8, "isotropic shear modulus": 49.5, "isotropic Poisson's ratio": 0.237, "elastic constant C₁₁": 124, "elastic constant C₁₂": 54.7, "elastic constant C₄₄": 63.0}, "minus_measured": {"bulk modulus": 3.0, "isotropic shear modulus": 2.9, "isotropic Poisson's ratio": -0.007, "elastic constant C₁₁": 5, "elastic constant C₁₂": 1.0, "elastic constant C₄₄": 3.6}, "vCPU_hours": 0.14, "longest_run": "Our DFT code, r²SCAN relaxation in a fixed cell for the elastic constants (2 atoms, 432 k-points, 3 steps): 15 s on 4 vCPUs (AMD EPYC)"}, {"method": "PBE0", "program": "our DFT code", "structure_from": "PBE0", "calculation": "small strains in a hybrid", "notes": ["Our DFT code strained the relaxed crystal in PBE0. Its stresses are corrected for a coarse k-mesh by runs of r²SCAN."], "values": {"bulk modulus": 73.6, "isotropic shear modulus": 48.2, "isotropic Poisson's ratio": 0.231, "elastic constant C₁₁": 119, "elastic constant C₁₂": 51.0, "elastic constant C₄₄": 60.9}, "minus_measured": {"bulk modulus": -1.2, "isotropic shear modulus": 1.6, "isotropic Poisson's ratio": -0.013, "elastic constant C₁₁": 0, "elastic constant C₁₂": -2.7, "elastic constant C₄₄": 1.5}, "vCPU_hours": 0.29, "longest_run": "Our DFT code, PBE0 relaxation in a fixed cell for the elastic constants (2 atoms, 6×6×6 k-mesh, 2 steps): 31 s on 16 vCPUs (AMD EPYC)"}, {"method": "r²SCAN0", "program": "our DFT code", "structure_from": "r²SCAN0", "calculation": "small strains in a hybrid", "notes": ["Our DFT code strained the relaxed crystal in r²SCAN0. Its stresses are corrected for a coarse k-mesh by runs of r²SCAN."], "values": {"bulk modulus": 79.1, "isotropic shear modulus": 52.1, "isotropic Poisson's ratio": 0.23, "elastic constant C₁₁": 128, "elastic constant C₁₂": 54.8, "elastic constant C₄₄": 66.1}, "minus_measured": {"bulk modulus": 4.3, "isotropic shear modulus": 5.5, "isotropic Poisson's ratio": -0.014, "elastic constant C₁₁": 9, "elastic constant C₁₂": 1.1, "elastic constant C₄₄": 6.7}, "vCPU_hours": 0.22, "longest_run": "Our DFT code, r²SCAN0 relaxation in a fixed cell for the elastic constants (2 atoms, 5×5×5 k-mesh, 2 steps): 23 s on 16 vCPUs (AMD EPYC)"}, {"method": "r²SCANh", "program": "our DFT code", "structure_from": "r²SCANh", "calculation": "small strains in a hybrid", "notes": ["Our DFT code strained the relaxed crystal in r²SCANh. Its stresses are corrected for a coarse k-mesh by runs of r²SCAN."], "values": {"bulk modulus": 75.2, "isotropic shear modulus": 49.7, "isotropic Poisson's ratio": 0.229, "elastic constant C₁₁": 122, "elastic constant C₁₂": 52.0, "elastic constant C₄₄": 63.2}, "minus_measured": {"bulk modulus": 0.4, "isotropic shear modulus": 3.1, "isotropic Poisson's ratio": -0.015, "elastic constant C₁₁": 3, "elastic constant C₁₂": -1.7, "elastic constant C₄₄": 3.8}, "vCPU_hours": 0.21, "longest_run": "Our DFT code, r²SCANh relaxation in a fixed cell for the elastic constants (2 atoms, 5×5×5 k-mesh, 2 steps): 26 s on 16 vCPUs (AMD EPYC)"}], "the RPA": [{"method": "RPA", "program": "VASP 6.6.1; our DFT code", "structure_from": "r²SCAN", "calculation": "the RPA on the bulk modulus", "uncertainty_of_the_calculation": {"bulk modulus": 6.3}, "values": {"bulk modulus": 74.4}, "minus_measured": {"bulk modulus": -0.4}}], "quantum Monte Carlo and coupled clusters": [{"method": "AFQMC, under hydrostatic pressure", "program": "Our DFT code; VASP 6.6.1", "structure_from": "r²SCAN", "calculation": "AFQMC on the volume", "qualified_as": {"bulk modulus": "in a supercell of 8 atoms, carried to the infinite crystal by the RPA"}, "uncertainty_of_the_calculation": {"bulk modulus": 6.0}, "notes": ["Our DFT code calculated the energy by auxiliary-field quantum Monte Carlo (AFQMC) at 20.58, 22.74 and 25.13 Å³ per atom, in a supercell of 8 atoms at one k-point, with a basis made from PBEsol's orbitals. VASP carried it to the infinite crystal by the random-phase approximation (RPA) on Hartree–Fock orbitals."], "values": {"bulk modulus": 86.0}, "minus_measured": {"bulk modulus": 11.2}}]}}